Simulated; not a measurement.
{"formula": "SrCrO4", "space_group": "P2_1/c", "property": "cell", "units": {"volume": "Å³ per atom", "a": "Å", "b": "Å", "c": "Å", "β": "degrees"}, "notes": ["The measured volume is a single paper's, mostly at room temperature, and other papers' can differ from it by 1 or 2%.", "A calculated cell leaves out zero-point and thermal expansion, unless its method names them.", "The starting structure is a measured one from the Crystallography Open Database, with 24 atoms in the primitive cell.", "The ground states with a U are in PBE+U (U = 2.8 eV on Cr).", "The measured cell has been carried to the calculated one's setting, which needn't be its paper's.", "A method without structure_from relaxed the crystal itself. Its time sums all of its runs on this crystal, with any search of magnetic orders. A method with structure_from starts from that ground state, whose runs its time leaves out, and so does one with relaxed_again_from, which then relaxes the crystal by its own method. Runs on elements and free atoms, which many crystals share, are mostly left out too. Machines differ, so like runs' times can differ severalfold. K-points are counted before symmetry."], "measured": [{"quantity": "volume", "value": 14.26, "conditions": "at an unlisted temperature", "source": "Effenberger and Pertlik, Zeitschrift für Kristallographie, 1986; COD 9014695"}, {"quantity": "a", "value": 6.741, "conditions": "at an unlisted temperature", "source": "Effenberger and Pertlik, Zeitschrift für Kristallographie, 1986; COD 9014695"}, {"quantity": "b", "value": 7.375, "conditions": "at an unlisted temperature", "source": "Effenberger and Pertlik, Zeitschrift für Kristallographie, 1986; COD 9014695"}, {"quantity": "c", "value": 8.591, "conditions": "at an unlisted temperature", "source": "Effenberger and Pertlik, Zeitschrift für Kristallographie, 1986; COD 9014695"}, {"quantity": "β", "value": 126.77, "conditions": "at an unlisted temperature", "source": "Effenberger and Pertlik, Zeitschrift für Kristallographie, 1986; COD 9014695"}], "calculated": {"the local density approximation": [{"method": "LDA", "program": "our DFT code", "values": {"volume": 13.38, "a": 6.572, "b": 7.244, "c": 8.404, "β": 126.6}, "minus_measured": {"volume": -0.88, "a": -0.169, "b": -0.131, "c": -0.187, "β": -0.17}, "volume_above_measured_percent": -6.1, "vCPU_hours": 0.19, "longest_run": "Our DFT code, LDA single point (24 atoms, 36 k-points, spin-polarised): 15 s on 4 vCPUs (AMD EPYC)"}], "GGAs": [{"method": "AM05", "program": "VASP 6.6.1", "values": {"volume": 14.44, "a": 6.725, "b": 7.42, "c": 8.587, "β": 126.05}, "minus_measured": {"volume": 0.18, "a": -0.016, "b": 0.045, "c": -0.004, "β": -0.72}, "volume_above_measured_percent": 1.3}, {"method": "BLYP", "program": "our DFT code", "values": {"volume": 15.49, "a": 6.929, "b": 7.566, "c": 8.779, "β": 126.14}, "minus_measured": {"volume": 1.23, "a": 0.188, "b": 0.191, "c": 0.188, "β": -0.63}, "volume_above_measured_percent": 8.6, "vCPU_hours": 0.19, "longest_run": "Our DFT code, BLYP single point (24 atoms, 36 k-points, spin-polarised): 15 s on 4 vCPUs (AMD EPYC)"}, {"method": "PBE", "program": "VASP 6.6.1", "values": {"volume": 14.94, "a": 6.82, "b": 7.494, "c": 8.685, "β": 126.11}, "minus_measured": {"volume": 0.68, "a": 0.079, "b": 0.119, "c": 0.094, "β": -0.66}, "volume_above_measured_percent": 4.8}, {"method": "PBE", "program": "our DFT code", "values": {"volume": 14.94, "a": 6.819, "b": 7.492, "c": 8.688, "β": 126.14}, "minus_measured": {"volume": 0.68, "a": 0.078, "b": 0.117, "c": 0.097, "β": -0.63}, "volume_above_measured_percent": 4.8, "vCPU_hours": 0.21, "longest_run": "Our DFT code, PBE single point (24 atoms, 36 k-points, spin-polarised): 48 s on 4 vCPUs (Intel Xeon)"}, {"method": "PBEsol", "program": "our DFT code", "values": {"volume": 14.09, "a": 6.679, "b": 7.363, "c": 8.537, "β": 126.32}, "minus_measured": {"volume": -0.17, "a": -0.062, "b": -0.012, "c": -0.054, "β": -0.45}, "volume_above_measured_percent": -1.1, "vCPU_hours": 0.22, "longest_run": "Our DFT code, PBEsol single point with band energies (24 atoms, 36 k-points, bands at 8 k-points): 31 s on 4 vCPUs (Intel Xeon)"}, {"method": "PBEsol", "program": "VASP 6.6.1", "values": {"volume": 14.11, "a": 6.679, "b": 7.37, "c": 8.535, "β": 126.29}, "minus_measured": {"volume": -0.15, "a": -0.062, "b": -0.005, "c": -0.056, "β": -0.48}, "volume_above_measured_percent": -1.0}, {"method": "revPBE", "program": "our DFT code", "values": {"volume": 15.65, "a": 6.914, "b": 7.595, "c": 8.82, "β": 125.81}, "minus_measured": {"volume": 1.39, "a": 0.173, "b": 0.22, "c": 0.229, "β": -0.96}, "volume_above_measured_percent": 9.8, "vCPU_hours": 0.21, "longest_run": "Our DFT code, revPBE single point with band energies (24 atoms, 24 k-points, bands at 35 k-points): 45 s on 4 vCPUs (Intel Xeon)"}, {"method": "RPBE", "program": "our DFT code", "values": {"volume": 15.88, "a": 6.944, "b": 7.627, "c": 8.864, "β": 125.73}, "minus_measured": {"volume": 1.62, "a": 0.203, "b": 0.252, "c": 0.273, "β": -1.04}, "volume_above_measured_percent": 11.4, "vCPU_hours": 0.19, "longest_run": "Our DFT code, RPBE single point (24 atoms, 36 k-points, spin-polarised): 16 s on 4 vCPUs (AMD EPYC)"}], "GGAs with dispersion forces": [{"method": "BEEF-vdW", "program": "VASP 6.6.1", "values": {"volume": 15.35, "a": 6.898, "b": 7.551, "c": 8.77, "β": 126.26}, "minus_measured": {"volume": 1.09, "a": 0.157, "b": 0.176, "c": 0.179, "β": -0.51}, "volume_above_measured_percent": 7.7}, {"method": "optB86b-vdW", "program": "VASP 6.6.1", "values": {"volume": 14.27, "a": 6.727, "b": 7.39, "c": 8.596, "β": 126.71}, "minus_measured": {"volume": 0.01, "a": -0.014, "b": 0.015, "c": 0.005, "β": -0.06}, "volume_above_measured_percent": 0.1}, {"method": "optB88-vdW", "program": "VASP 6.6.1", "values": {"volume": 14.42, "a": 6.757, "b": 7.415, "c": 8.615, "β": 126.68}, "minus_measured": {"volume": 0.16, "a": 0.016, "b": 0.04, "c": 0.024, "β": -0.09}, "volume_above_measured_percent": 1.2}, {"method": "PBE+D3", "program": "our DFT code", "values": {"volume": 14.47, "a": 6.756, "b": 7.42, "c": 8.621, "β": 126.52}, "minus_measured": {"volume": 0.21, "a": 0.015, "b": 0.045, "c": 0.03, "β": -0.25}, "volume_above_measured_percent": 1.5, "vCPU_hours": 0.21, "longest_run": "Our DFT code, PBE+D3 single point with band energies (24 atoms, 36 k-points, bands at 8 k-points): 29 s on 4 vCPUs (Intel Xeon)"}, {"method": "rev-vdW-DF2", "program": "VASP 6.6.1", "values": {"volume": 14.34, "a": 6.738, "b": 7.402, "c": 8.602, "β": 126.65}, "minus_measured": {"volume": 0.08, "a": -0.003, "b": 0.027, "c": 0.011, "β": -0.12}, "volume_above_measured_percent": 0.6}, {"method": "revPBE+D3", "program": "our DFT code", "values": {"volume": 14.67, "a": 6.793, "b": 7.448, "c": 8.672, "β": 126.64}, "minus_measured": {"volume": 0.41, "a": 0.052, "b": 0.073, "c": 0.081, "β": -0.13}, "volume_above_measured_percent": 2.9, "vCPU_hours": 0.23, "longest_run": "Our DFT code, revPBE+D3 single point (24 atoms, 36 k-points, spin-polarised): 38 s on 4 vCPUs (Intel Xeon)"}, {"method": "rVV10", "program": "VASP 6.6.1", "values": {"volume": 14.55, "a": 6.782, "b": 7.428, "c": 8.647, "β": 126.74}, "minus_measured": {"volume": 0.29, "a": 0.041, "b": 0.053, "c": 0.056, "β": -0.03}, "volume_above_measured_percent": 2.0}, {"method": "vdW-DF-cx", "program": "VASP 6.6.1", "values": {"volume": 14.2, "a": 6.707, "b": 7.379, "c": 8.579, "β": 126.61}, "minus_measured": {"volume": -0.06, "a": -0.034, "b": 0.004, "c": -0.012, "β": -0.16}, "volume_above_measured_percent": -0.4}, {"method": "vdW-DF2", "program": "VASP 6.6.1", "values": {"volume": 15.33, "a": 6.923, "b": 7.547, "c": 8.777, "β": 126.62}, "minus_measured": {"volume": 1.07, "a": 0.182, "b": 0.172, "c": 0.186, "β": -0.15}, "volume_above_measured_percent": 7.6}, {"method": "vdW-DF3-opt2", "program": "VASP 6.6.1", "values": {"volume": 14.18, "a": 6.715, "b": 7.375, "c": 8.575, "β": 126.71}, "minus_measured": {"volume": -0.08, "a": -0.026, "b": 0.0, "c": -0.016, "β": -0.06}, "volume_above_measured_percent": -0.5}], "meta-GGAs": [{"method": "LAK", "program": "VASP 6.6.1", "values": {"volume": 14.49, "a": 6.78, "b": 7.417, "c": 8.633, "β": 126.77}, "minus_measured": {"volume": 0.23, "a": 0.039, "b": 0.042, "c": 0.042, "β": 0.0}, "volume_above_measured_percent": 1.6}, {"method": "MS2", "program": "VASP 6.6.1", "values": {"volume": 14.34, "a": 6.727, "b": 7.405, "c": 8.584, "β": 126.38}, "minus_measured": {"volume": 0.08, "a": -0.014, "b": 0.03, "c": -0.007, "β": -0.39}, "volume_above_measured_percent": 0.6}, {"method": "revTPSS", "program": "VASP 6.6.1", "values": {"volume": 14.48, "a": 6.735, "b": 7.426, "c": 8.618, "β": 126.28}, "minus_measured": {"volume": 0.22, "a": -0.006, "b": 0.051, "c": 0.027, "β": -0.49}, "volume_above_measured_percent": 1.6}, {"method": "r²SCAN", "program": "our DFT code", "values": {"volume": 14.32, "a": 6.734, "b": 7.392, "c": 8.595, "β": 126.57}, "minus_measured": {"volume": 0.06, "a": -0.007, "b": 0.017, "c": 0.004, "β": -0.2}, "volume_above_measured_percent": 0.4, "vCPU_hours": 0.28, "longest_run": "Our DFT code, r²SCAN single point (24 atoms, 126 k-points): 16 s on 16 vCPUs (AMD EPYC)"}, {"method": "r²SCAN", "program": "VASP 6.6.1", "values": {"volume": 14.32, "a": 6.734, "b": 7.393, "c": 8.595, "β": 126.54}, "minus_measured": {"volume": 0.06, "a": -0.007, "b": 0.018, "c": 0.004, "β": -0.23}, "volume_above_measured_percent": 0.5}, {"method": "r²SCAN", "program": "ABINIT 10.8.3", "values": {"volume": 14.29, "a": 6.728, "b": 7.387, "c": 8.593, "β": 126.56}, "minus_measured": {"volume": 0.03, "a": -0.013, "b": 0.012, "c": 0.002, "β": -0.21}, "volume_above_measured_percent": 0.3}, {"method": "r²SCAN+D3", "program": "our DFT code", "values": {"volume": 14.12, "a": 6.707, "b": 7.36, "c": 8.567, "β": 126.72}, "minus_measured": {"volume": -0.14, "a": -0.034, "b": -0.015, "c": -0.024, "β": -0.05}, "volume_above_measured_percent": -0.9, "vCPU_hours": 0.28, "longest_run": "Our DFT code, r²SCAN+D3 single point with band energies (24 atoms, 36 k-points, bands at 8 k-points): 35 s on 4 vCPUs (Intel Xeon)"}, {"method": "r²SCAN+D4", "program": "our DFT code", "values": {"volume": 14.15, "a": 6.711, "b": 7.363, "c": 8.568, "β": 126.69}, "minus_measured": {"volume": -0.11, "a": -0.03, "b": -0.012, "c": -0.023, "β": -0.08}, "volume_above_measured_percent": -0.8, "vCPU_hours": 0.24, "longest_run": "Our DFT code, r²SCAN+D4 single point with band energies (24 atoms, 36 k-points, bands at 8 k-points): 36 s on 4 vCPUs (Intel Xeon)"}, {"method": "r²SCAN+rVV10", "program": "our DFT code", "values": {"volume": 14.04, "a": 6.696, "b": 7.346, "c": 8.56, "β": 126.84}, "minus_measured": {"volume": -0.22, "a": -0.045, "b": -0.029, "c": -0.031, "β": 0.07}, "volume_above_measured_percent": -1.5, "vCPU_hours": 0.43, "longest_run": "Our DFT code, r²SCAN+rVV10 single point (24 atoms, 36 k-points, spin-polarised): 40 s on 16 vCPUs (Intel Xeon)"}, {"method": "SCAN", "program": "VASP 6.6.1", "values": {"volume": 14.1, "a": 6.702, "b": 7.355, "c": 8.553, "β": 126.59}, "minus_measured": {"volume": -0.16, "a": -0.039, "b": -0.02, "c": -0.038, "β": -0.18}, "volume_above_measured_percent": -1.1}], "functionals with a Hubbard U": [{"method": "PBE+U", "program": "our DFT code", "values": {"volume": 14.94, "a": 6.823, "b": 7.491, "c": 8.688, "β": 126.15}, "minus_measured": {"volume": 0.68, "a": 0.082, "b": 0.116, "c": 0.097, "β": -0.62}, "volume_above_measured_percent": 4.8, "vCPU_hours": 0.27, "longest_run": "Our DFT code, PBE+U single point (24 atoms, 36 k-points, spin-polarised): 49 s on 4 vCPUs (Intel Xeon)"}], "hybrid functionals": [{"method": "B3LYP", "program": "our DFT code", "values": {"volume": 14.96, "a": 6.846, "b": 7.482, "c": 8.683, "β": 126.18}, "minus_measured": {"volume": 0.7, "a": 0.105, "b": 0.107, "c": 0.092, "β": -0.59}, "volume_above_measured_percent": 4.9, "vCPU_hours": 1.3, "longest_run": "Our DFT code, B3LYP single point (24 atoms, 12 k-points, spin-polarised): 86 s on 16 vCPUs (AMD EPYC)"}, {"method": "HSE06", "program": "our DFT code", "values": {"volume": 14.52, "a": 6.757, "b": 7.421, "c": 8.606, "β": 126.14}, "minus_measured": {"volume": 0.26, "a": 0.016, "b": 0.046, "c": 0.015, "β": -0.63}, "volume_above_measured_percent": 1.9, "vCPU_hours": 1.4, "longest_run": "Our DFT code, HSE06 single point (24 atoms, 12 k-points, spin-polarised): 1.7 min on 16 vCPUs (AMD EPYC)"}, {"method": "HSE06+D3", "program": "our DFT code", "values": {"volume": 13.99, "a": 6.684, "b": 7.336, "c": 8.532, "β": 126.61}, "minus_measured": {"volume": -0.27, "a": -0.057, "b": -0.039, "c": -0.059, "β": -0.16}, "volume_above_measured_percent": -1.8, "vCPU_hours": 1.4, "longest_run": "Our DFT code, HSE06+D3 single point (24 atoms, 12 k-points, spin-polarised): 1.8 min on 16 vCPUs (AMD EPYC)"}, {"method": "HSEsol", "program": "our DFT code", "values": {"volume": 13.91, "a": 6.659, "b": 7.324, "c": 8.498, "β": 126.33}, "minus_measured": {"volume": -0.35, "a": -0.082, "b": -0.051, "c": -0.093, "β": -0.44}, "volume_above_measured_percent": -2.4, "vCPU_hours": 4.0, "longest_run": "Our DFT code, HSEsol relaxation (24 atoms, 12 k-points, 7 steps): 3.8 min on 16 vCPUs (AMD EPYC)"}, {"method": "PBE0", "program": "our DFT code", "values": {"volume": 14.49, "a": 6.753, "b": 7.414, "c": 8.603, "β": 126.18}, "minus_measured": {"volume": 0.23, "a": 0.012, "b": 0.039, "c": 0.012, "β": -0.59}, "volume_above_measured_percent": 1.6, "vCPU_hours": 1.5, "longest_run": "Our DFT code, PBE0 single point (24 atoms, 12 k-points, spin-polarised): 2.3 min on 16 vCPUs (AMD EPYC)"}, {"method": "r²SCAN0", "program": "our DFT code", "values": {"volume": 14.11, "a": 6.705, "b": 7.352, "c": 8.553, "β": 126.55}, "minus_measured": {"volume": -0.15, "a": -0.036, "b": -0.023, "c": -0.038, "β": -0.22}, "volume_above_measured_percent": -1.0, "vCPU_hours": 1.4, "longest_run": "Our DFT code, r²SCAN0 single point (24 atoms, 12 k-points, spin-polarised): 1.8 min on 16 vCPUs (AMD EPYC)"}, {"method": "r²SCANh", "program": "our DFT code", "values": {"volume": 14.23, "a": 6.721, "b": 7.376, "c": 8.578, "β": 126.56}, "minus_measured": {"volume": -0.03, "a": -0.02, "b": 0.001, "c": -0.013, "β": -0.21}, "volume_above_measured_percent": -0.1, "vCPU_hours": 1.4, "longest_run": "Our DFT code, r²SCANh single point (24 atoms, 12 k-points, spin-polarised): 2.3 min on 16 vCPUs (AMD EPYC)"}]}, "without_a_value": [{"methods": ["r²SCAN-L in VASP"], "why": "Our set-up doesn't run it."}, {"methods": ["OFR2 in VASP"], "why": "Our set-up doesn't run it."}]}